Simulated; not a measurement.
{"formula": "IrSb3", "space_group": "Im-3", "property": "cell", "units": {"volume": "Å³ per atom", "a": "Å"}, "notes": ["The measured volume is a single paper's, mostly at room temperature, and other papers' can differ from it by 1 or 2%.", "A calculated cell leaves out zero-point and thermal expansion, unless its method names them.", "The starting structure is a measured one from the Crystallography Open Database, with 16 atoms in the primitive cell.", "A method without structure_from relaxed the crystal itself. Its time sums all of its runs on this crystal, with any search of magnetic orders. A method with structure_from starts from that ground state, whose runs its time leaves out, and so does one with relaxed_again_from, which then relaxes the crystal by its own method. Runs on elements and free atoms, which many crystals share, are mostly left out too. Machines differ, so like runs' times can differ severalfold. K-points are counted before symmetry."], "measured": [{"quantity": "volume", "value": 24.73, "conditions": "at an unlisted temperature", "source": "Kjekshus and Pedersen, Acta Crystallographica 14, 1065, 1961; COD 2310426"}, {"quantity": "a", "value": 9.249, "conditions": "at an unlisted temperature", "source": "Kjekshus and Pedersen, Acta Crystallographica 14, 1065, 1961; COD 2310426"}], "calculated": {"the local density approximation": [{"method": "LDA", "program": "our DFT code", "values": {"volume": 24.49, "a": 9.219}, "minus_measured": {"volume": -0.24, "a": -0.03}, "volume_above_measured_percent": -1.0, "vCPU_hours": 0.071, "longest_run": "Our DFT code, LDA single point with band energies (16 atoms, 4×4×4 k-mesh, bands at 23 k-points): 10 s on 4 vCPUs (AMD EPYC)"}], "GGAs": [{"method": "AM05", "program": "VASP 6.6.1", "values": {"volume": 24.88, "a": 9.268}, "minus_measured": {"volume": 0.15, "a": 0.019}, "volume_above_measured_percent": 0.6}, {"method": "BLYP", "program": "our DFT code", "values": {"volume": 27.52, "a": 9.585}, "minus_measured": {"volume": 2.79, "a": 0.336}, "volume_above_measured_percent": 11.3, "vCPU_hours": 0.19, "longest_run": "Our DFT code, BLYP single point with band energies (16 atoms, 5×5×5 k-mesh, bands at 35 k-points): 17 s on 4 vCPUs (AMD EPYC)"}, {"method": "PBE", "program": "VASP 6.6.1", "values": {"volume": 25.92, "a": 9.396}, "minus_measured": {"volume": 1.19, "a": 0.147}, "volume_above_measured_percent": 4.8}, {"method": "PBE", "program": "our DFT code", "values": {"volume": 25.9, "a": 9.394}, "minus_measured": {"volume": 1.17, "a": 0.145}, "volume_above_measured_percent": 4.8, "vCPU_hours": 0.16, "longest_run": "Our DFT code, PBE single point with band energies (16 atoms, 5×5×5 k-mesh, bands at 35 k-points): 16 s on 4 vCPUs (AMD EPYC)"}, {"method": "PBEsol", "program": "our DFT code", "values": {"volume": 24.95, "a": 9.277}, "minus_measured": {"volume": 0.22, "a": 0.028}, "volume_above_measured_percent": 0.9, "vCPU_hours": 0.072, "longest_run": "Our DFT code, PBEsol relaxation (16 atoms, 4×4×4 k-mesh, 6 steps): 11 s on 4 vCPUs (AMD EPYC)"}, {"method": "PBEsol", "program": "VASP 6.6.1", "values": {"volume": 24.96, "a": 9.278}, "minus_measured": {"volume": 0.23, "a": 0.029}, "volume_above_measured_percent": 0.9}, {"method": "revPBE", "program": "our DFT code", "values": {"volume": 26.25, "a": 9.435}, "minus_measured": {"volume": 1.52, "a": 0.186}, "volume_above_measured_percent": 6.2, "vCPU_hours": 0.19, "longest_run": "Our DFT code, revPBE single point with band energies (16 atoms, 5×5×5 k-mesh, bands at 35 k-points): 16 s on 4 vCPUs (AMD EPYC)"}, {"method": "RPBE", "program": "our DFT code", "values": {"volume": 26.39, "a": 9.452}, "minus_measured": {"volume": 1.66, "a": 0.203}, "volume_above_measured_percent": 6.7, "vCPU_hours": 0.18, "longest_run": "Our DFT code, RPBE single point with band energies (16 atoms, 5×5×5 k-mesh, bands at 133 k-points): 17 s on 16 vCPUs (AMD EPYC)"}], "GGAs with dispersion forces": [{"method": "BEEF-vdW", "program": "VASP 6.6.1", "values": {"volume": 26.43, "a": 9.457}, "minus_measured": {"volume": 1.7, "a": 0.208}, "volume_above_measured_percent": 6.9}, {"method": "optB86b-vdW", "program": "VASP 6.6.1", "values": {"volume": 25.52, "a": 9.347}, "minus_measured": {"volume": 0.79, "a": 0.098}, "volume_above_measured_percent": 3.2}, {"method": "optB88-vdW", "program": "VASP 6.6.1", "values": {"volume": 26.06, "a": 9.412}, "minus_measured": {"volume": 1.33, "a": 0.163}, "volume_above_measured_percent": 5.4}, {"method": "PBE+D3", "program": "our DFT code", "values": {"volume": 25.08, "a": 9.293}, "minus_measured": {"volume": 0.35, "a": 0.044}, "volume_above_measured_percent": 1.4, "vCPU_hours": 0.073, "longest_run": "Our DFT code, PBE+D3 single point with band energies (16 atoms, 4×4×4 k-mesh, bands at 23 k-points): 11 s on 4 vCPUs (AMD EPYC)"}, {"method": "rev-vdW-DF2", "program": "VASP 6.6.1", "values": {"volume": 25.62, "a": 9.359}, "minus_measured": {"volume": 0.89, "a": 0.11}, "volume_above_measured_percent": 3.6}, {"method": "revPBE+D3", "program": "our DFT code", "values": {"volume": 24.69, "a": 9.245}, "minus_measured": {"volume": -0.04, "a": -0.004}, "volume_above_measured_percent": -0.1, "vCPU_hours": 0.067, "longest_run": "Our DFT code, revPBE+D3 relaxation (16 atoms, 4×4×4 k-mesh, 5 steps): 10 s on 4 vCPUs (AMD EPYC)"}, {"method": "rVV10", "program": "VASP 6.6.1", "values": {"volume": 26.8, "a": 9.501}, "minus_measured": {"volume": 2.07, "a": 0.252}, "volume_above_measured_percent": 8.4}, {"method": "vdW-DF-cx", "program": "VASP 6.6.1", "values": {"volume": 25.15, "a": 9.302}, "minus_measured": {"volume": 0.42, "a": 0.053}, "volume_above_measured_percent": 1.7}, {"method": "vdW-DF2", "program": "VASP 6.6.1", "values": {"volume": 28.68, "a": 9.717}, "minus_measured": {"volume": 3.95, "a": 0.468}, "volume_above_measured_percent": 16.0}, {"method": "vdW-DF3-opt2", "program": "VASP 6.6.1", "values": {"volume": 25.55, "a": 9.35}, "minus_measured": {"volume": 0.82, "a": 0.101}, "volume_above_measured_percent": 3.3}], "meta-GGAs": [{"method": "LAK", "program": "VASP 6.6.1", "values": {"volume": 26.58, "a": 9.475}, "minus_measured": {"volume": 1.85, "a": 0.226}, "volume_above_measured_percent": 7.5}, {"method": "MS2", "program": "VASP 6.6.1", "values": {"volume": 25.03, "a": 9.287}, "minus_measured": {"volume": 0.3, "a": 0.038}, "volume_above_measured_percent": 1.2}, {"method": "OFR2", "program": "VASP 6.6.1", "values": {"volume": 24.93, "a": 9.275}, "minus_measured": {"volume": 0.2, "a": 0.026}, "volume_above_measured_percent": 0.8}, {"method": "revTPSS", "program": "VASP 6.6.1", "values": {"volume": 24.97, "a": 9.279}, "minus_measured": {"volume": 0.24, "a": 0.03}, "volume_above_measured_percent": 1.0}, {"method": "r²SCAN", "program": "our DFT code", "values": {"volume": 25.35, "a": 9.327}, "minus_measured": {"volume": 0.62, "a": 0.078}, "volume_above_measured_percent": 2.5, "vCPU_hours": 0.12, "longest_run": "Our DFT code, r²SCAN single point with band energies (16 atoms, 4×4×4 k-mesh, bands at 23 k-points): 16 s on 4 vCPUs (AMD EPYC)"}, {"method": "r²SCAN", "program": "VASP 6.6.1", "values": {"volume": 25.39, "a": 9.331}, "minus_measured": {"volume": 0.66, "a": 0.082}, "volume_above_measured_percent": 2.7}, {"method": "r²SCAN", "program": "ABINIT 10.8.3", "values": {"volume": 25.35, "a": 9.327}, "minus_measured": {"volume": 0.62, "a": 0.078}, "volume_above_measured_percent": 2.5}, {"method": "r²SCAN+D3", "program": "our DFT code", "values": {"volume": 24.99, "a": 9.282}, "minus_measured": {"volume": 0.26, "a": 0.033}, "volume_above_measured_percent": 1.1, "vCPU_hours": 0.088, "longest_run": "Our DFT code, r²SCAN+D3 single point (16 atoms, 128 k-points): 16 s on 4 vCPUs (AMD EPYC)"}, {"method": "r²SCAN+D4", "program": "our DFT code", "values": {"volume": 25.09, "a": 9.294}, "minus_measured": {"volume": 0.36, "a": 0.045}, "volume_above_measured_percent": 1.5, "vCPU_hours": 0.076, "longest_run": "Our DFT code, r²SCAN+D4 single point with band energies (16 atoms, 4×4×4 k-mesh, bands at 23 k-points): 14 s on 4 vCPUs (AMD EPYC)"}, {"method": "r²SCAN+rVV10", "program": "our DFT code", "values": {"volume": 25.09, "a": 9.294}, "minus_measured": {"volume": 0.36, "a": 0.045}, "volume_above_measured_percent": 1.5, "vCPU_hours": 0.11, "longest_run": "Our DFT code, r²SCAN+rVV10 single point (16 atoms, 128 k-points): 18 s on 4 vCPUs (AMD EPYC)"}, {"method": "r²SCAN-L", "program": "VASP 6.6.1", "values": {"volume": 25.63, "a": 9.36}, "minus_measured": {"volume": 0.9, "a": 0.111}, "volume_above_measured_percent": 3.6}, {"method": "SCAN", "program": "VASP 6.6.1", "values": {"volume": 24.9, "a": 9.27}, "minus_measured": {"volume": 0.17, "a": 0.021}, "volume_above_measured_percent": 0.7}], "hybrid functionals": [{"method": "B3LYP", "program": "our DFT code", "values": {"volume": 26.26, "a": 9.436}, "minus_measured": {"volume": 1.53, "a": 0.187}, "volume_above_measured_percent": 6.2, "vCPU_hours": 2.6, "longest_run": "Our DFT code, B3LYP single point (16 atoms, 3×3×3 k-mesh, spin-polarised): 2.6 min on 16 vCPUs (Intel Xeon)"}, {"method": "HSE06", "program": "our DFT code", "values": {"volume": 24.92, "a": 9.273}, "minus_measured": {"volume": 0.19, "a": 0.024}, "volume_above_measured_percent": 0.8, "vCPU_hours": 1.7, "longest_run": "Our DFT code, HSE06 single point (16 atoms, 3×3×3 k-mesh, spin-polarised): 1.8 min on 16 vCPUs (AMD EPYC)"}, {"method": "HSE06", "program": "VASP 6.6.1", "values": {"volume": 24.94, "a": 9.276}, "minus_measured": {"volume": 0.21, "a": 0.027}, "volume_above_measured_percent": 0.9}, {"method": "HSE06+D3", "program": "our DFT code", "values": {"volume": 23.97, "a": 9.154}, "minus_measured": {"volume": -0.76, "a": -0.095}, "volume_above_measured_percent": -3.1, "vCPU_hours": 1.7, "longest_run": "Our DFT code, HSE06+D3 single point (16 atoms, 3×3×3 k-mesh, spin-polarised): 2.6 min on 16 vCPUs (Intel Xeon)"}, {"method": "HSEsol", "program": "our DFT code", "values": {"volume": 24.38, "a": 9.205}, "minus_measured": {"volume": -0.35, "a": -0.044}, "volume_above_measured_percent": -1.4, "vCPU_hours": 2.6, "longest_run": "Our DFT code, HSEsol relaxation (16 atoms, 3×3×3 k-mesh, 5 steps): 2.6 min on 16 vCPUs (AMD EPYC)"}, {"method": "PBE0", "program": "our DFT code", "values": {"volume": 24.9, "a": 9.27}, "minus_measured": {"volume": 0.17, "a": 0.021}, "volume_above_measured_percent": 0.7, "vCPU_hours": 2.0, "longest_run": "Our DFT code, PBE0 relaxation (16 atoms, 3×3×3 k-mesh, 5 steps): 2.0 min on 16 vCPUs (AMD EPYC)"}, {"method": "r²SCAN0", "program": "our DFT code", "values": {"volume": 24.66, "a": 9.241}, "minus_measured": {"volume": -0.07, "a": -0.008}, "volume_above_measured_percent": -0.3, "vCPU_hours": 1.9, "longest_run": "Our DFT code, r²SCAN0 single point (16 atoms, 3×3×3 k-mesh, spin-polarised): 2.2 min on 16 vCPUs (Intel Xeon)"}, {"method": "r²SCANh", "program": "our DFT code", "values": {"volume": 25.06, "a": 9.29}, "minus_measured": {"volume": 0.33, "a": 0.041}, "volume_above_measured_percent": 1.3, "vCPU_hours": 1.7, "longest_run": "Our DFT code, r²SCANh single point (16 atoms, 3×3×3 k-mesh, spin-polarised): 2.6 min on 16 vCPUs (Intel Xeon)"}]}}